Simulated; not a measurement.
{"formula": "MnMoO4", "space_group": "C2/m", "property": "cell", "units": {"volume": "Å³ per atom", "a": "Å", "b": "Å", "c": "Å", "β": "degrees"}, "notes": ["The measured volume is a single paper's, mostly at room temperature, and other papers' can differ from it by 1 or 2%.", "A calculated cell leaves out zero-point and thermal expansion, unless its method names them.", "The starting structure is a measured one from the Crystallography Open Database, with 24 atoms in the primitive cell.", "The ground states with a U are in r²SCAN+U (U = 1.7 eV on Mn and 2.7 eV on Mo) and PBE+U (U = 3.9 eV on Mn and 4.38 eV on Mo).", "Each ground state has the lowest of a few collinear magnetic orders, which needn't be the real crystal's.", "The measured cell has been carried to the calculated one's setting, which needn't be its paper's.", "A method without structure_from relaxed the crystal itself. Its time sums all of its runs on this crystal, with any search of magnetic orders. A method with structure_from starts from that ground state, whose runs its time leaves out, and so does one with relaxed_again_from, which then relaxes the crystal by its own method. Runs on elements and free atoms, which many crystals share, are mostly left out too. Machines differ, so like runs' times can differ severalfold. K-points are counted before symmetry."], "caution": "Some of these results are doubtful; see the notes after them.", "measured": [{"quantity": "volume", "value": 14.23, "conditions": "at an unlisted temperature", "source": "Abrahams and Reddy, Journal of Chemical Physics 43, 2533, 1965; COD 1527061"}, {"quantity": "a", "value": 10.469, "conditions": "at an unlisted temperature", "source": "Abrahams and Reddy, Journal of Chemical Physics 43, 2533, 1965; COD 1527061"}, {"quantity": "b", "value": 9.516, "conditions": "at an unlisted temperature", "source": "Abrahams and Reddy, Journal of Chemical Physics 43, 2533, 1965; COD 1527061"}, {"quantity": "c", "value": 7.143, "conditions": "at an unlisted temperature", "source": "Abrahams and Reddy, Journal of Chemical Physics 43, 2533, 1965; COD 1527061"}, {"quantity": "β", "value": 106.28, "conditions": "at an unlisted temperature", "source": "Abrahams and Reddy, Journal of Chemical Physics 43, 2533, 1965; COD 1527061"}], "calculated": {"learned potentials": [{"method": "PET-OMATPES (a learned potential that was trained on r²SCAN), at its own relaxed structure and not DFT's", "program": "UPET 0.3.1; MACE 0.3.16; ASE 3.30", "calculation": "a look by learned potentials", "values": {"volume": 13.98}, "minus_measured": {"volume": -0.25}, "vCPU_hours": 2.6, "longest_run": "The learned potentials MACE-MPA-0, PET-MAD, PET-OMat and PET-OMATPES, relaxation in each (76 atoms): 4.5 min on 4 vCPUs (AMD EPYC)"}], "the local density approximation": [{"method": "LDA", "program": "our DFT code", "caution": "Some of these results are doubtful; see the notes after them.", "values": {"volume": 12.1}, "minus_measured": {"volume": -2.13}, "volume_above_measured_percent": -15.0, "magnetic_order": "antiferromagnetic", "vCPU_hours": 7.0, "longest_run": "Our DFT code, LDA single point with band energies (48 atoms, 72 k-points, bands at 30 k-points, spin-polarised): 3.7 min on 16 vCPUs (Intel Xeon)", "notes_on_the_results": {"notes": ["Its relaxation moved far from the starting structure, so its bonding may differ from the real crystal's."]}}], "GGAs": [{"method": "AM05", "program": "VASP 6.6.1", "values": {"volume": 13.93, "a": 10.417, "b": 9.429, "c": 7.108, "β": 106.69}, "minus_measured": {"volume": -0.3, "a": -0.052, "b": -0.087, "c": -0.035, "β": 0.41}, "volume_above_measured_percent": -2.1, "magnetic_order": "antiferromagnetic"}, {"method": "BLYP", "program": "our DFT code", "values": {"volume": 14.92, "a": 10.65, "b": 9.691, "c": 7.217, "β": 105.93}, "minus_measured": {"volume": 0.69, "a": 0.181, "b": 0.175, "c": 0.074, "β": -0.35}, "volume_above_measured_percent": 4.9, "magnetic_order": "antiferromagnetic", "vCPU_hours": 3.2, "longest_run": "Our DFT code, BLYP single point with band energies (48 atoms, 60 k-points, bands at 51 k-points, spin-polarised): 1.8 min on 16 vCPUs (Intel Xeon)"}, {"method": "PBE", "program": "VASP 6.6.1", "values": {"volume": 14.53, "a": 10.562, "b": 9.59, "c": 7.173, "β": 106.29}, "minus_measured": {"volume": 0.3, "a": 0.093, "b": 0.074, "c": 0.03, "β": 0.01}, "volume_above_measured_percent": 2.1, "magnetic_order": "antiferromagnetic"}, {"method": "PBE", "program": "our DFT code", "values": {"volume": 14.45, "a": 10.539, "b": 9.567, "c": 7.164, "β": 106.26}, "minus_measured": {"volume": 0.22, "a": 0.07, "b": 0.051, "c": 0.021, "β": -0.02}, "volume_above_measured_percent": 1.5, "magnetic_order": "antiferromagnetic", "vCPU_hours": 3.5, "longest_run": "Our DFT code, PBE single point (48 atoms, 60 k-points, spin-polarised): 2.6 min on 16 vCPUs (Intel Xeon)"}, {"method": "PBEsol", "program": "our DFT code", "values": {"volume": 13.69, "a": 10.37, "b": 9.362, "c": 7.088, "β": 107.21}, "minus_measured": {"volume": -0.54, "a": -0.099, "b": -0.154, "c": -0.055, "β": 0.93}, "volume_above_measured_percent": -3.8, "magnetic_order": "antiferromagnetic", "vCPU_hours": 3.6, "longest_run": "Our DFT code, PBEsol single point with band energies (48 atoms, 60 k-points, bands at 75 k-points, spin-polarised): 2.9 min on 16 vCPUs (Intel Xeon)"}, {"method": "PBEsol", "program": "VASP 6.6.1", "values": {"volume": 13.63}, "minus_measured": {"volume": -0.6}, "volume_above_measured_percent": -4.2, "magnetic_order": "antiferromagnetic", "notes_on_the_results": {"notes": ["Its relaxed structure has space group P-1."]}}, {"method": "revPBE", "program": "our DFT code", "values": {"volume": 15.05, "a": 10.675, "b": 9.731, "c": 7.222, "β": 105.64}, "minus_measured": {"volume": 0.82, "a": 0.206, "b": 0.215, "c": 0.079, "β": -0.64}, "volume_above_measured_percent": 5.8, "magnetic_order": "antiferromagnetic", "vCPU_hours": 2.9, "longest_run": "Our DFT code, revPBE single point with band energies (48 atoms, 60 k-points, bands at 51 k-points, spin-polarised): 2.4 min on 16 vCPUs (Intel Xeon)"}, {"method": "RPBE", "program": "our DFT code", "values": {"volume": 15.22, "a": 10.715, "b": 9.776, "c": 7.238, "β": 105.47}, "minus_measured": {"volume": 0.99, "a": 0.246, "b": 0.26, "c": 0.095, "β": -0.81}, "volume_above_measured_percent": 7.0, "magnetic_order": "antiferromagnetic", "vCPU_hours": 3.2, "longest_run": "Our DFT code, RPBE single point with band energies (48 atoms, 60 k-points, bands at 51 k-points, spin-polarised): 3.4 min on 16 vCPUs (Intel Xeon)"}], "GGAs with dispersion forces": [{"method": "BEEF-vdW", "program": "VASP 6.6.1", "values": {"volume": 14.94, "a": 10.636, "b": 9.689, "c": 7.229, "β": 105.71}, "minus_measured": {"volume": 0.71, "a": 0.167, "b": 0.173, "c": 0.086, "β": -0.57}, "volume_above_measured_percent": 5.0, "magnetic_order": "antiferromagnetic"}, {"method": "optB86b-vdW", "program": "VASP 6.6.1", "values": {"volume": 14.01, "a": 10.444, "b": 9.441, "c": 7.134, "β": 107.1}, "minus_measured": {"volume": -0.22, "a": -0.025, "b": -0.075, "c": -0.009, "β": 0.82}, "volume_above_measured_percent": -1.6, "magnetic_order": "antiferromagnetic"}, {"method": "optB88-vdW", "program": "VASP 6.6.1", "values": {"volume": 14.12, "a": 10.472, "b": 9.471, "c": 7.148, "β": 106.98}, "minus_measured": {"volume": -0.11, "a": 0.003, "b": -0.045, "c": 0.005, "β": 0.7}, "volume_above_measured_percent": -0.7, "magnetic_order": "antiferromagnetic"}, {"method": "PBE+D3", "program": "our DFT code", "caution": "Some of these results are doubtful; see the notes after them.", "values": {"volume": 14.0, "a": 10.445, "b": 9.443, "c": 7.121, "β": 106.87}, "minus_measured": {"volume": -0.23, "a": -0.024, "b": -0.073, "c": -0.022, "β": 0.59}, "volume_above_measured_percent": -1.6, "magnetic_order": "antiferromagnetic", "vCPU_hours": 4.2, "longest_run": "Our DFT code, PBE+D3 single point with band energies (48 atoms, 60 k-points, bands at 51 k-points, spin-polarised): 2.8 min on 16 vCPUs (Intel Xeon)"}, {"method": "rev-vdW-DF2", "program": "VASP 6.6.1", "values": {"volume": 14.05, "a": 10.452, "b": 9.455, "c": 7.136, "β": 107}, "minus_measured": {"volume": -0.18, "a": -0.017, "b": -0.061, "c": -0.007, "β": 0.72}, "volume_above_measured_percent": -1.3, "magnetic_order": "antiferromagnetic"}, {"method": "revPBE+D3", "program": "our DFT code", "caution": "Some of these results are doubtful; see the notes after them.", "values": {"volume": 14.07, "a": 10.464, "b": 9.457, "c": 7.132, "β": 106.82}, "minus_measured": {"volume": -0.16, "a": -0.005, "b": -0.059, "c": -0.011, "β": 0.54}, "volume_above_measured_percent": -1.1, "magnetic_order": "antiferromagnetic", "vCPU_hours": 3.8, "longest_run": "Our DFT code, revPBE+D3 single point with band energies (48 atoms, 60 k-points, bands at 51 k-points, spin-polarised): 1.7 min on 16 vCPUs (Intel Xeon)"}, {"method": "rVV10", "program": "VASP 6.6.1", "values": {"volume": 14.27, "a": 10.507, "b": 9.502, "c": 7.171, "β": 106.95}, "minus_measured": {"volume": 0.04, "a": 0.038, "b": -0.014, "c": 0.028, "β": 0.67}, "volume_above_measured_percent": 0.3, "magnetic_order": "antiferromagnetic"}, {"method": "vdW-DF-cx", "program": "VASP 6.6.1", "values": {"volume": 13.91, "a": 10.421, "b": 9.415, "c": 7.123, "β": 107.13}, "minus_measured": {"volume": -0.32, "a": -0.048, "b": -0.101, "c": -0.02, "β": 0.85}, "volume_above_measured_percent": -2.2, "magnetic_order": "antiferromagnetic"}, {"method": "vdW-DF2", "program": "VASP 6.6.1", "values": {"volume": 15.06, "a": 10.687, "b": 9.701, "c": 7.257, "β": 106.15}, "minus_measured": {"volume": 0.83, "a": 0.218, "b": 0.185, "c": 0.114, "β": -0.13}, "volume_above_measured_percent": 5.8, "magnetic_order": "antiferromagnetic"}, {"method": "vdW-DF3-opt2", "program": "VASP 6.6.1", "values": {"volume": 13.93, "a": 10.425, "b": 9.422, "c": 7.122, "β": 107.06}, "minus_measured": {"volume": -0.3, "a": -0.044, "b": -0.094, "c": -0.021, "β": 0.78}, "volume_above_measured_percent": -2.1, "magnetic_order": "antiferromagnetic"}], "meta-GGAs": [{"method": "LAK", "program": "VASP 6.6.1", "values": {"volume": 14.41, "a": 10.547, "b": 9.536, "c": 7.171, "β": 106.42}, "minus_measured": {"volume": 0.18, "a": 0.078, "b": 0.02, "c": 0.028, "β": 0.14}, "volume_above_measured_percent": 1.3, "magnetic_order": "antiferromagnetic"}, {"method": "MS2", "program": "VASP 6.6.1", "values": {"volume": 14.1, "a": 10.463, "b": 9.47, "c": 7.133, "β": 106.72}, "minus_measured": {"volume": -0.13, "a": -0.006, "b": -0.046, "c": -0.01, "β": 0.44}, "volume_above_measured_percent": -0.9, "magnetic_order": "antiferromagnetic"}, {"method": "revTPSS", "program": "VASP 6.6.1", "values": {"volume": 14.2, "a": 10.498, "b": 9.474, "c": 7.172, "β": 107.16}, "minus_measured": {"volume": -0.03, "a": 0.029, "b": -0.042, "c": 0.029, "β": 0.88}, "volume_above_measured_percent": -0.2, "magnetic_order": "antiferromagnetic"}, {"method": "r²SCAN", "program": "our DFT code", "values": {"volume": 14.14, "a": 10.476, "b": 9.475, "c": 7.14, "β": 106.68}, "minus_measured": {"volume": -0.09, "a": 0.007, "b": -0.041, "c": -0.003, "β": 0.4}, "volume_above_measured_percent": -0.6, "magnetic_order": "antiferromagnetic", "vCPU_hours": 4.0, "longest_run": "Our DFT code, r²SCAN single point with band energies (48 atoms, 72 k-points, bands at 26 k-points, spin-polarised): 3.2 min on 16 vCPUs (Intel Xeon)"}, {"method": "r²SCAN", "program": "VASP 6.6.1", "values": {"volume": 14.15, "a": 10.479, "b": 9.472, "c": 7.146, "β": 106.75}, "minus_measured": {"volume": -0.08, "a": 0.01, "b": -0.044, "c": 0.003, "β": 0.47}, "volume_above_measured_percent": -0.6, "magnetic_order": "antiferromagnetic, undecided"}, {"method": "r²SCAN", "program": "ABINIT 10.8.3", "values": {"volume": 14.16, "a": 10.478, "b": 9.479, "c": 7.143, "β": 106.72}, "minus_measured": {"volume": -0.07, "a": 0.009, "b": -0.037, "c": 0.0, "β": 0.44}, "volume_above_measured_percent": -0.5, "magnetic_order": "antiferromagnetic"}, {"method": "r²SCAN+D3", "program": "our DFT code", "caution": "Some of these results are doubtful; see the notes after them.", "values": {"volume": 13.97, "a": 10.442, "b": 9.429, "c": 7.121, "β": 106.94}, "minus_measured": {"volume": -0.26, "a": -0.027, "b": -0.087, "c": -0.022, "β": 0.66}, "volume_above_measured_percent": -1.8, "magnetic_order": "antiferromagnetic", "vCPU_hours": 4.5, "longest_run": "Our DFT code, r²SCAN+D3 single point with band energies (48 atoms, 72 k-points, bands at 51 k-points, spin-polarised): 3.3 min on 16 vCPUs (AMD EPYC)"}, {"method": "r²SCAN+D4", "program": "our DFT code", "values": {"volume": 14.0, "a": 10.448, "b": 9.438, "c": 7.123, "β": 106.88}, "minus_measured": {"volume": -0.23, "a": -0.021, "b": -0.078, "c": -0.02, "β": 0.6}, "volume_above_measured_percent": -1.6, "magnetic_order": "antiferromagnetic", "vCPU_hours": 4.0, "longest_run": "Our DFT code, r²SCAN+D4 single point with band energies (48 atoms, 72 k-points, bands at 26 k-points, spin-polarised): 1.7 min on 16 vCPUs (Intel Xeon)"}, {"method": "r²SCAN+rVV10", "program": "our DFT code", "values": {"volume": 13.95, "a": 10.438, "b": 9.42, "c": 7.122, "β": 107.04}, "minus_measured": {"volume": -0.28, "a": -0.031, "b": -0.096, "c": -0.021, "β": 0.76}, "volume_above_measured_percent": -2.0, "magnetic_order": "antiferromagnetic", "vCPU_hours": 4.2, "longest_run": "Our DFT code, r²SCAN+rVV10 single point with band energies (48 atoms, 72 k-points, bands at 54 k-points, spin-polarised): 4.5 min on 16 vCPUs (Intel Xeon)"}, {"method": "SCAN", "program": "VASP 6.6.1", "values": {"volume": 14.01, "a": 10.444, "b": 9.443, "c": 7.124, "β": 106.8}, "minus_measured": {"volume": -0.22, "a": -0.025, "b": -0.073, "c": -0.019, "β": 0.52}, "volume_above_measured_percent": -1.5, "magnetic_order": "antiferromagnetic"}], "functionals with a Hubbard U": [{"method": "PBE+U", "program": "our DFT code", "values": {"volume": 15.1, "a": 10.68, "b": 9.712, "c": 7.256, "β": 105.63}, "minus_measured": {"volume": 0.87, "a": 0.211, "b": 0.196, "c": 0.113, "β": -0.65}, "volume_above_measured_percent": 6.1, "magnetic_order": "antiferromagnetic", "vCPU_hours": 2.8, "longest_run": "Our DFT code, PBE+U single point with band energies (48 atoms, 60 k-points, bands at 51 k-points, spin-polarised): 96 s on 16 vCPUs (AMD EPYC)"}, {"method": "r²SCAN+U", "program": "our DFT code", "values": {"volume": 14.38, "a": 10.531, "b": 9.528, "c": 7.174, "β": 106.48}, "minus_measured": {"volume": 0.15, "a": 0.062, "b": 0.012, "c": 0.031, "β": 0.2}, "volume_above_measured_percent": 1.1, "magnetic_order": "antiferromagnetic", "vCPU_hours": 1.9, "H100_GPU_hours": 0.0019, "longest_run": "Our DFT code, r²SCAN+U single point (48 atoms, 12 k-points, spin-polarised, light settings): 80 s on 4 vCPUs (AMD EPYC 7R32)"}], "hybrid functionals": [{"method": "B3LYP", "program": "our DFT code", "values": {"volume": 14.79, "a": 10.606, "b": 9.65, "c": 7.201, "β": 105.6}, "minus_measured": {"volume": 0.56, "a": 0.137, "b": 0.134, "c": 0.058, "β": -0.68}, "volume_above_measured_percent": 3.9, "magnetic_order": "antiferromagnetic", "vCPU_hours": 14, "longest_run": "Our DFT code, B3LYP single point (48 atoms, 9 k-points, spin-polarised): 8.1 min on 32 vCPUs (AMD EPYC)"}, {"method": "HSE06", "program": "our DFT code", "values": {"volume": 14.45, "a": 10.529, "b": 9.563, "c": 7.157, "β": 105.78}, "minus_measured": {"volume": 0.22, "a": 0.06, "b": 0.047, "c": 0.014, "β": -0.5}, "volume_above_measured_percent": 1.5, "magnetic_order": "antiferromagnetic", "vCPU_hours": 15, "longest_run": "Our DFT code, HSE06 single point (48 atoms, 9 k-points, spin-polarised): 11 min on 32 vCPUs (AMD EPYC)"}, {"method": "HSE06+D3", "program": "our DFT code", "caution": "Some of these results are doubtful; see the notes after them.", "values": {"volume": 14.02, "a": 10.442, "b": 9.452, "c": 7.105, "β": 106.29}, "minus_measured": {"volume": -0.21, "a": -0.027, "b": -0.064, "c": -0.038, "β": 0.01}, "volume_above_measured_percent": -1.5, "magnetic_order": "antiferromagnetic", "vCPU_hours": 13, "longest_run": "Our DFT code, HSE06+D3 relaxation (48 atoms, 9 k-points, spin-polarised, 6 steps): 4.7 min on 32 vCPUs (Intel Xeon)"}, {"method": "HSEsol", "program": "our DFT code", "values": {"volume": 13.98, "a": 10.428, "b": 9.44, "c": 7.102, "β": 106.36}, "minus_measured": {"volume": -0.25, "a": -0.041, "b": -0.076, "c": -0.041, "β": 0.08}, "volume_above_measured_percent": -1.8, "magnetic_order": "antiferromagnetic", "vCPU_hours": 36, "longest_run": "Our DFT code, HSEsol relaxation (48 atoms, 9 k-points, spin-polarised, 7 steps): 18 min on 32 vCPUs (AMD EPYC)"}, {"method": "PBE0", "program": "our DFT code", "values": {"volume": 14.44, "a": 10.529, "b": 9.561, "c": 7.157, "β": 105.81}, "minus_measured": {"volume": 0.21, "a": 0.06, "b": 0.045, "c": 0.014, "β": -0.47}, "volume_above_measured_percent": 1.5, "magnetic_order": "antiferromagnetic", "vCPU_hours": 14, "longest_run": "Our DFT code, PBE0 single point (48 atoms, 9 k-points, spin-polarised): 8.1 min on 32 vCPUs (AMD EPYC)"}, {"method": "r²SCAN0", "program": "our DFT code", "values": {"volume": 14.19, "a": 10.479, "b": 9.489, "c": 7.134, "β": 106.19}, "minus_measured": {"volume": -0.04, "a": 0.01, "b": -0.027, "c": -0.009, "β": -0.09}, "volume_above_measured_percent": -0.3, "magnetic_order": "antiferromagnetic", "vCPU_hours": 13, "longest_run": "Our DFT code, r²SCAN0 single point (48 atoms, 9 k-points, spin-polarised): 5.0 min on 32 vCPUs (AMD EPYC)"}, {"method": "r²SCANh", "program": "our DFT code", "values": {"volume": 14.18, "a": 10.479, "b": 9.483, "c": 7.14, "β": 106.42}, "minus_measured": {"volume": -0.05, "a": 0.01, "b": -0.033, "c": -0.003, "β": 0.14}, "volume_above_measured_percent": -0.4, "magnetic_order": "antiferromagnetic", "vCPU_hours": 13, "longest_run": "Our DFT code, r²SCANh single point (48 atoms, 9 k-points, spin-polarised): 5.8 min on 32 vCPUs (AMD EPYC)"}]}, "without_a_value": [{"methods": ["r²SCAN-L in VASP"], "why": "Our set-up doesn't run it."}, {"methods": ["OFR2 in VASP"], "why": "Our set-up doesn't run it."}], "notes_on_the_results": {"notes_on_several_methods": [{"methods": ["PBE+D3", "revPBE+D3", "r²SCAN+D3", "HSE06+D3"], "note": "D3's coefficients change steeply with this crystal's size, which may have given it a false cell, energy, modulus or magnetic order."}]}}